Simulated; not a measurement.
{"formula": "NiS", "space_group": "P6_3/mmc", "property": "magnetic order and moments", "units": {}, "notes": ["A real order can be non-collinear, or repeat over a longer distance than any of the few arrangements that are calculated.", "A calculated order is given here only by its sort, so an antiferromagnetic one may have another pattern than the measured one.", "The measured volume is a single paper's, mostly at room temperature, and other papers' can differ from it by 1 or 2%.", "The starting structure is a measured one from the Crystallography Open Database, with 4 atoms in the primitive cell.", "The ground states with a U are in PBE+U (U = 6.2 eV on Ni).", "Each ground state has the lowest of a few collinear magnetic orders, which needn't be the real crystal's.", "A method without structure_from relaxed the crystal itself. Its time sums all of its runs on this crystal, with any search of magnetic orders. A method with structure_from starts from that ground state, whose runs its time leaves out, and so does one with relaxed_again_from, which then relaxes the crystal by its own method. Runs on elements and free atoms, which many crystals share, are mostly left out too. Machines differ, so like runs' times can differ severalfold. K-points are counted before symmetry."], "notes_on_several_methods": [{"methods": ["BLYP, among collinear orders", "revPBE, among collinear orders", "RPBE, among collinear orders", "BEEF-vdW, among collinear orders", "rVV10, among collinear orders", "vdW-DF2, among collinear orders", "revTPSS, among collinear orders"], "note": "The ground state's runs didn't search the filling of the open d or f shell, so a state of lower energy, perhaps with a gap, may have been missed."}], "caution": "Some of these results are doubtful; see the notes after them.", "measured": [{"quantity": "magnetic order", "value": "antiferromagnetic", "conditions": "in an A-type pattern", "source": "quoted by Panda et al., arXiv:1311.7443, 2013"}], "calculated": {"the local density approximation": [{"method": "LDA, among collinear orders", "program": "our DFT code", "values": {"magnetic order": "none"}, "volume_above_measured_percent": -9.6, "vCPU_hours": 0.12, "longest_run": "Our DFT code, LDA relaxation (4 atoms, 5,200 k-points, 5 steps): 19 s on 4 vCPUs (AMD EPYC)"}], "GGAs": [{"method": "AM05, among collinear orders", "program": "VASP 6.6.1", "values": {"magnetic order": "none"}, "volume_above_measured_percent": -7.3}, {"method": "BLYP, among collinear orders", "program": "our DFT code", "values": {"magnetic order": "antiferromagnetic"}, "volume_above_measured_percent": 6.9, "vCPU_hours": 0.25, "longest_run": "Our DFT code, BLYP single point with band energies (4 atoms, 4,332 k-points, bands at 456 k-points, spin-polarised): 17 s on 16 vCPUs (Intel Xeon)"}, {"method": "PBE, among collinear orders", "program": "our DFT code", "values": {"magnetic order": "none"}, "volume_above_measured_percent": -2.4, "vCPU_hours": 0.096, "longest_run": "Our DFT code, PBE relaxation (4 atoms, 4,693 k-points, 4 steps): 11 s on 4 vCPUs (AMD EPYC)"}, {"method": "PBEsol, among collinear orders", "program": "our DFT code", "values": {"magnetic order": "none"}, "volume_above_measured_percent": -7.0, "vCPU_hours": 0.091, "longest_run": "Our DFT code, PBEsol relaxation (4 atoms, 4,719 k-points, 5 steps): 13 s on 4 vCPUs (AMD EPYC)"}, {"method": "revPBE, among collinear orders", "program": "our DFT code", "values": {"magnetic order": "antiferromagnetic"}, "volume_above_measured_percent": 0.9, "vCPU_hours": 0.32, "longest_run": "Our DFT code, revPBE relaxation (4 atoms, 4,693 k-points, spin-polarised, 6 steps): 30 s on 16 vCPUs (Intel Xeon)"}, {"method": "RPBE, among collinear orders", "program": "our DFT code", "values": {"magnetic order": "antiferromagnetic"}, "volume_above_measured_percent": 2.4, "vCPU_hours": 0.19, "longest_run": "Our DFT code, RPBE relaxation (4 atoms, 4,693 k-points, spin-polarised, 5 steps): 12 s on 16 vCPUs (AMD EPYC)"}], "GGAs with dispersion forces": [{"method": "BEEF-vdW, among collinear orders", "program": "VASP 6.6.1", "values": {"magnetic order": "antiferromagnetic"}, "volume_above_measured_percent": 2.4}, {"method": "optB86b-vdW, among collinear orders", "program": "VASP 6.6.1", "values": {"magnetic order": "none"}, "volume_above_measured_percent": -3.8}, {"method": "optB88-vdW, among collinear orders", "program": "VASP 6.6.1", "values": {"magnetic order": "none"}, "volume_above_measured_percent": -1.3}, {"method": "PBE+D3, among collinear orders", "program": "our DFT code", "caution": "Some of these results are doubtful; see the notes after them.", "values": {"magnetic order": "none"}, "volume_above_measured_percent": -5.6, "vCPU_hours": 0.082, "longest_run": "Our DFT code, PBE+D3 relaxation (4 atoms, 4,719 k-points, 4 steps): 10 s on 4 vCPUs (AMD EPYC)"}, {"method": "rev-vdW-DF2, among collinear orders", "program": "VASP 6.6.1", "values": {"magnetic order": "none"}, "volume_above_measured_percent": -3.5}, {"method": "rVV10, among collinear orders", "program": "VASP 6.6.1", "values": {"magnetic order": "antiferromagnetic"}, "volume_above_measured_percent": 2.5}, {"method": "vdW-DF-cx, among collinear orders", "program": "VASP 6.6.1", "values": {"magnetic order": "none"}, "volume_above_measured_percent": -5.5}, {"method": "vdW-DF2, among collinear orders", "program": "VASP 6.6.1", "values": {"magnetic order": "antiferromagnetic"}, "volume_above_measured_percent": 12.7}, {"method": "vdW-DF3-opt2, among collinear orders", "program": "VASP 6.6.1", "values": {"magnetic order": "none"}, "volume_above_measured_percent": -3.9}], "meta-GGAs": [{"method": "LAK, among collinear orders", "program": "VASP 6.6.1", "values": {"magnetic order": "antiferromagnetic"}, "volume_above_measured_percent": 10.0}, {"method": "MS2, among collinear orders", "program": "VASP 6.6.1", "values": {"magnetic order": "antiferromagnetic"}, "volume_above_measured_percent": 2.3}, {"method": "revTPSS, among collinear orders", "program": "VASP 6.6.1", "values": {"magnetic order": "antiferromagnetic"}, "volume_above_measured_percent": -2.2}, {"method": "r²SCAN+D3, among collinear orders", "program": "our DFT code", "caution": "Some of these results are doubtful; see the notes after them.", "values": {"magnetic order": "antiferromagnetic"}, "volume_above_measured_percent": 0.8, "vCPU_hours": 0.59, "longest_run": "Our DFT code, r²SCAN+D3 relaxation (4 atoms, 5,200 k-points, spin-polarised, 5 steps): 24 s on 16 vCPUs (Intel Xeon)"}, {"method": "r²SCAN+D4, among collinear orders", "program": "our DFT code", "values": {"magnetic order": "antiferromagnetic"}, "volume_above_measured_percent": 1.2, "vCPU_hours": 0.64, "longest_run": "Our DFT code, r²SCAN+D4 relaxation (4 atoms, 5,200 k-points, spin-polarised, 7 steps): 25 s on 16 vCPUs (Intel Xeon)"}, {"method": "r²SCAN+rVV10, among collinear orders", "program": "our DFT code", "values": {"magnetic order": "antiferromagnetic"}, "volume_above_measured_percent": 1.2, "vCPU_hours": 0.58, "longest_run": "Our DFT code, r²SCAN+rVV10 relaxation (4 atoms, 968 k-points, spin-polarised, 6 steps): 18 s on 4 vCPUs (AMD EPYC)"}, {"method": "r²SCAN, among collinear orders", "program": "our DFT code", "values": {"magnetic order": "antiferromagnetic"}, "volume_above_measured_percent": 2.4, "vCPU_hours": 0.45, "longest_run": "Our DFT code, r²SCAN relaxation (4 atoms, 968 k-points, spin-polarised, 6 steps): 16 s on 4 vCPUs (AMD EPYC)"}, {"method": "r²SCAN, among collinear orders", "program": "VASP 6.6.1", "values": {"magnetic order": "antiferromagnetic"}, "volume_above_measured_percent": 2.7}], "functionals with a Hubbard U": [{"method": "PBE+U, among collinear orders", "program": "our DFT code", "values": {"magnetic order": "antiferromagnetic"}, "volume_above_measured_percent": 11.1, "vCPU_hours": 0.16, "longest_run": "Our DFT code, PBE+U relaxation (4 atoms, 968 k-points, spin-polarised, 7 steps): 10 s on 4 vCPUs (AMD EPYC)"}], "hybrid functionals": [{"method": "B3LYP, among a few collinear orders from r²SCAN's search", "program": "our DFT code", "values": {"magnetic order": "antiferromagnetic"}, "volume_above_measured_percent": 11.2, "vCPU_hours": 1.6, "longest_run": "Our DFT code, B3LYP relaxation (4 atoms, 245 k-points, spin-polarised, 6 steps): 70 s on 16 vCPUs (Intel Xeon)"}, {"method": "HSE06+D3, among a few collinear orders from r²SCAN's search", "program": "our DFT code", "caution": "Some of these results are doubtful; see the notes after them.", "values": {"magnetic order": "antiferromagnetic"}, "volume_above_measured_percent": 2.2, "vCPU_hours": 1.5, "longest_run": "Our DFT code, HSE06+D3 relaxation (4 atoms, 245 k-points, spin-polarised, 5 steps): 59 s on 16 vCPUs (Intel Xeon)"}, {"method": "HSE06, among a few collinear orders from r²SCAN's search", "program": "our DFT code", "values": {"magnetic order": "antiferromagnetic"}, "volume_above_measured_percent": 6.2, "vCPU_hours": 1.5, "longest_run": "Our DFT code, HSE06 relaxation (4 atoms, 245 k-points, spin-polarised, 5 steps): 1.7 min on 16 vCPUs (Intel Xeon)"}, {"method": "HSEsol, among a few collinear orders from r²SCAN's search", "program": "our DFT code", "values": {"magnetic order": "antiferromagnetic"}, "volume_above_measured_percent": 1.8, "vCPU_hours": 2.9, "longest_run": "Our DFT code, HSEsol relaxation (4 atoms, 245 k-points, spin-polarised, 5 steps): 3.3 min on 16 vCPUs (Intel Xeon)"}, {"method": "PBE0, among a few collinear orders from r²SCAN's search", "program": "our DFT code", "values": {"magnetic order": "antiferromagnetic"}, "volume_above_measured_percent": 6.1, "vCPU_hours": 1.6, "longest_run": "Our DFT code, PBE0 single point (4 atoms, 245 k-points, spin-polarised): 2.0 min on 16 vCPUs (Intel Xeon)"}, {"method": "r²SCAN0, among a few collinear orders from r²SCAN's search", "program": "our DFT code", "values": {"magnetic order": "antiferromagnetic"}, "volume_above_measured_percent": 7.9, "vCPU_hours": 1.4, "longest_run": "Our DFT code, r²SCAN0 single point (4 atoms, 245 k-points, spin-polarised): 51 s on 16 vCPUs (Intel Xeon)"}, {"method": "r²SCANh, among a few collinear orders from r²SCAN's search", "program": "our DFT code", "values": {"magnetic order": "antiferromagnetic"}, "volume_above_measured_percent": 5.1, "vCPU_hours": 2.0, "longest_run": "Our DFT code, r²SCANh relaxation (4 atoms, 245 k-points, spin-polarised, 5 steps): 1.7 min on 16 vCPUs (AMD EPYC)"}]}, "without_a_value": [{"methods": ["SCAN in VASP"], "why": "Our set-up doesn't run it."}], "notes_on_the_results": {"notes_on_several_methods": [{"methods": ["PBE+D3, among collinear orders", "revPBE+D3, among collinear orders", "r²SCAN+D3, among collinear orders", "HSE06+D3, among a few collinear orders from r²SCAN's search"], "note": "D3's coefficients change steeply with this crystal's size, which may have given it a false cell, energy, modulus or magnetic order."}]}}